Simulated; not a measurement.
{"formula": "CoSe2", "space_group": "Pa-3", "property": "magnetic order and moments", "units": {}, "notes": ["The measured volume is a single paper's, mostly at room temperature, and other papers' can differ from it by 1 or 2%.", "The starting structure is a measured one from the Crystallography Open Database, with 12 atoms in the primitive cell.", "The ground states with a U are in PBE+U (U = 3.32 eV on Co).", "Each ground state has the lowest of a few collinear magnetic orders, which needn't be the real crystal's.", "A method without structure_from relaxed the crystal itself. Its time sums all of its runs on this crystal, with any search of magnetic orders. A method with structure_from starts from that ground state, whose runs its time leaves out, and so does one with relaxed_again_from, which then relaxes the crystal by its own method. Runs on elements and free atoms, which many crystals share, are mostly left out too. Machines differ, so like runs' times can differ severalfold. K-points are counted before symmetry."], "notes_on_several_methods": [{"methods": ["BLYP, among collinear orders", "PBE, among collinear orders", "revPBE, among collinear orders", "RPBE, among collinear orders", "BEEF-vdW, among collinear orders", "optB86b-vdW, among collinear orders", "PBE+D3, among collinear orders", "rev-vdW-DF2, among collinear orders", "revPBE+D3, among collinear orders", "rVV10, among collinear orders", "vdW-DF2, among collinear orders", "vdW-DF3-opt2, among collinear orders", "MS2, among collinear orders", "OFR2, among collinear orders", "revTPSS, among collinear orders", "r²SCAN+D3, among collinear orders", "r²SCAN+D4, among collinear orders", "r²SCAN+rVV10, among collinear orders", "r²SCAN, among collinear orders"], "note": "The ground state's runs didn't search the filling of the open d or f shell, so a state of lower energy, perhaps with a gap, may have been missed."}], "measured": [{"quantity": "magnetic order", "value": "none", "conditions": "down to 4.2 K, by heat capacity and Mössbauer spectroscopy", "source": "Ogawa and Nishihara, Journal of the Physical Society of Japan, 1977"}], "calculated": {"the local density approximation": [{"method": "LDA, among collinear orders", "program": "our DFT code", "values": {"magnetic order": "none"}, "volume_above_measured_percent": -8.7, "vCPU_hours": 0.68, "longest_run": "Our DFT code, LDA single point (24 atoms, 128 k-points, spin-polarised, light settings): 23 s on 16 vCPUs (AMD EPYC)"}], "GGAs": [{"method": "AM05, among collinear orders", "program": "VASP 6.6.1", "values": {"magnetic order": "none"}, "volume_above_measured_percent": -6.6}, {"method": "BLYP, among collinear orders", "program": "our DFT code", "values": {"magnetic order": "ferromagnetic"}, "volume_above_measured_percent": 8.8, "vCPU_hours": 3.1, "longest_run": "Our DFT code, BLYP relaxation (24 atoms, 5×5×5 k-mesh, spin-polarised, 13 steps): 1.9 min on 16 vCPUs (AMD EPYC)"}, {"method": "PBE, among collinear orders", "program": "our DFT code", "values": {"magnetic order": "ferromagnetic"}, "volume_above_measured_percent": -0.4, "vCPU_hours": 2.9, "longest_run": "Our DFT code, PBE single point (24 atoms, 128 k-points, spin-polarised, light settings): 2.3 min on 16 vCPUs (AMD EPYC)"}, {"method": "PBEsol, among collinear orders", "program": "our DFT code", "values": {"magnetic order": "none"}, "volume_above_measured_percent": -6.4, "vCPU_hours": 2.2, "longest_run": "Our DFT code, PBEsol single point (12 atoms, 250 k-points, spin-polarised, light settings): 90 s on 16 vCPUs (AMD EPYC)"}, {"method": "revPBE, among collinear orders", "program": "our DFT code", "values": {"magnetic order": "ferromagnetic"}, "volume_above_measured_percent": 1.9, "vCPU_hours": 2.8, "longest_run": "Our DFT code, revPBE single point (12 atoms, 250 k-points, spin-polarised, light settings): 2.9 min on 16 vCPUs (Intel Xeon)"}, {"method": "RPBE, among collinear orders", "program": "our DFT code", "values": {"magnetic order": "ferromagnetic"}, "volume_above_measured_percent": 2.9, "vCPU_hours": 2.5, "longest_run": "Our DFT code, RPBE single point (12 atoms, 250 k-points, spin-polarised, light settings): 1.8 min on 16 vCPUs (AMD EPYC)"}], "GGAs with dispersion forces": [{"method": "BEEF-vdW, among collinear orders", "program": "VASP 6.6.1", "values": {"magnetic order": "ferromagnetic"}, "volume_above_measured_percent": 3.3}, {"method": "optB86b-vdW, among collinear orders", "program": "VASP 6.6.1", "qualified_as": {"magnetic order": "undecided"}, "values": {"magnetic order": "ferromagnetic"}, "volume_above_measured_percent": -2.9}, {"method": "PBE+D3, among collinear orders", "program": "our DFT code", "qualified_as": {"magnetic order": "undecided"}, "values": {"magnetic order": "ferromagnetic"}, "volume_above_measured_percent": -4.4, "vCPU_hours": 1.1, "longest_run": "Our DFT code, PBE+D3 single point (24 atoms, 64 k-points, spin-polarised, light settings): 48 s on 4 vCPUs (Intel Xeon)"}, {"method": "rev-vdW-DF2, among collinear orders", "program": "VASP 6.6.1", "qualified_as": {"magnetic order": "undecided"}, "values": {"magnetic order": "ferromagnetic"}, "volume_above_measured_percent": -2.8}, {"method": "revPBE+D3, among collinear orders", "program": "our DFT code", "values": {"magnetic order": "ferromagnetic"}, "volume_above_measured_percent": -6.0, "vCPU_hours": 3.1, "longest_run": "Our DFT code, revPBE+D3 single point (12 atoms, 250 k-points, spin-polarised, light settings): 5.1 min on 16 vCPUs (Intel Xeon)"}, {"method": "rVV10, among collinear orders", "program": "VASP 6.6.1", "values": {"magnetic order": "ferromagnetic"}, "volume_above_measured_percent": 4.7}, {"method": "vdW-DF-cx, among collinear orders", "program": "VASP 6.6.1", "values": {"magnetic order": "none"}, "volume_above_measured_percent": -4.7}, {"method": "vdW-DF2, among collinear orders", "program": "VASP 6.6.1", "values": {"magnetic order": "ferromagnetic"}, "volume_above_measured_percent": 15.1}, {"method": "vdW-DF3-opt2, among collinear orders", "program": "VASP 6.6.1", "qualified_as": {"magnetic order": "undecided"}, "values": {"magnetic order": "ferromagnetic"}, "volume_above_measured_percent": -3.5}], "meta-GGAs": [{"method": "LAK, among collinear orders", "program": "VASP 6.6.1", "qualified_as": {"magnetic order": "undecided"}, "caution": "Some of these results are doubtful; see the notes after them.", "values": {"magnetic order": "antiferromagnetic"}, "volume_above_measured_percent": 22.2, "notes_on_the_results": {"notes": ["This order drops a symmetry axis through the Co ions, whose partly filled d level can then take a filling of its orbitals that parallel spins may have missed. So its difference from parallel spins may not be a coupling of the spins and isn't counted as one, and the order is in doubt."]}}, {"method": "MS2, among collinear orders", "program": "VASP 6.6.1", "notes": ["In our tests on magnetic metals, MS2's runs in VASP on one structure settled in states up to 0.17 eV per atom apart."], "values": {"magnetic order": "ferromagnetic"}, "volume_above_measured_percent": -0.6}, {"method": "OFR2, among collinear orders", "program": "VASP 6.6.1", "values": {"magnetic order": "ferromagnetic"}, "volume_above_measured_percent": -2.8}, {"method": "revTPSS, among collinear orders", "program": "VASP 6.6.1", "values": {"magnetic order": "ferromagnetic"}, "volume_above_measured_percent": -3.6}, {"method": "r²SCAN+D3, among collinear orders", "program": "our DFT code", "notes": ["In our tests, without D3, r²SCAN made most magnetic metals' net moments too large, a few by over half. A weak moment can be several times too large, and even a large one may not be real."], "values": {"magnetic order": "ferromagnetic"}, "volume_above_measured_percent": -0.9, "vCPU_hours": 3.6, "longest_run": "Our DFT code, r²SCAN+D3 relaxation (24 atoms, 216 k-points, spin-polarised, 5 steps): 1.8 min on 16 vCPUs (Intel Xeon)"}, {"method": "r²SCAN+D4, among collinear orders", "program": "our DFT code", "notes": ["In our tests, without D4, r²SCAN made most magnetic metals' net moments too large, a few by over half. A weak moment can be several times too large, and even a large one may not be real."], "values": {"magnetic order": "ferromagnetic"}, "volume_above_measured_percent": -0.2, "vCPU_hours": 4.6, "longest_run": "Our DFT code, r²SCAN+D4 relaxation (24 atoms, 100 k-points, spin-polarised, 7 steps): 2.7 min on 16 vCPUs (Intel Xeon)"}, {"method": "r²SCAN+rVV10, among collinear orders", "program": "our DFT code", "notes": ["In our tests, without rVV10, r²SCAN made most magnetic metals' net moments too large, a few by over half. A weak moment can be several times too large, and even a large one may not be real."], "values": {"magnetic order": "ferromagnetic"}, "volume_above_measured_percent": -0.3, "vCPU_hours": 3.6, "longest_run": "Our DFT code, r²SCAN+rVV10 single point (24 atoms, 216 k-points, spin-polarised): 2.6 min on 16 vCPUs (Intel Xeon)"}, {"method": "r²SCAN, among collinear orders", "program": "our DFT code", "values": {"magnetic order": "ferromagnetic"}, "volume_above_measured_percent": 1.4, "vCPU_hours": 3.8, "longest_run": "Our DFT code, r²SCAN relaxation (24 atoms, 216 k-points, spin-polarised, 6 steps): 1.9 min on 16 vCPUs (AMD EPYC)"}, {"method": "r²SCAN, among collinear orders", "program": "VASP 6.6.1", "values": {"magnetic order": "ferromagnetic"}, "volume_above_measured_percent": 1.2}], "functionals with a Hubbard U": [{"method": "PBE+U, among collinear orders", "program": "our DFT code", "values": {"magnetic order": "ferromagnetic"}, "volume_above_measured_percent": 6.8, "vCPU_hours": 4.8, "longest_run": "Our DFT code, PBE+U relaxation (24 atoms, 216 k-points, spin-polarised, 7 steps): 4.8 min on 16 vCPUs (AMD EPYC)"}], "hybrid functionals": [{"method": "B3LYP, among a few collinear orders from r²SCAN's search", "program": "our DFT code", "values": {"magnetic order": "ferromagnetic"}, "volume_above_measured_percent": 17.0, "vCPU_hours": 27, "longest_run": "Our DFT code, B3LYP relaxation (12 atoms, 54 k-points, spin-polarised, 6 steps): 18 min on 16 vCPUs (Intel Xeon)"}, {"method": "HSE06+D3, among a few collinear orders from r²SCAN's search", "program": "our DFT code", "qualified_as": {"magnetic order": "undecided"}, "caution": "Some of these results are doubtful; see the notes after them.", "values": {"magnetic order": "ferromagnetic"}, "volume_above_measured_percent": 3.1, "vCPU_hours": 19, "longest_run": "Our DFT code, HSE06+D3 relaxation (12 atoms, 54 k-points, spin-polarised, 9 steps): 19 min on 16 vCPUs (AMD EPYC)", "notes_on_the_results": {"notes": ["D3's coefficients change steeply with this crystal's size, which may have given it a false cell, energy, modulus or magnetic order."]}}, {"method": "HSE06, among a few collinear orders from r²SCAN's search", "program": "our DFT code", "qualified_as": {"magnetic order": "undecided"}, "values": {"magnetic order": "ferromagnetic"}, "volume_above_measured_percent": 5.8, "vCPU_hours": 19, "longest_run": "Our DFT code, HSE06 relaxation (12 atoms, 54 k-points, spin-polarised, 4 steps): 12 min on 16 vCPUs (AMD EPYC)"}, {"method": "HSEsol, among a few collinear orders from r²SCAN's search", "program": "our DFT code", "qualified_as": {"magnetic order": "undecided"}, "values": {"magnetic order": "ferromagnetic"}, "volume_above_measured_percent": -1.2, "vCPU_hours": 19, "longest_run": "Our DFT code, HSEsol relaxation (12 atoms, 54 k-points, spin-polarised, 7 steps): 34 min on 16 vCPUs (Intel Xeon)"}, {"method": "PBE0, among a few collinear orders from r²SCAN's search", "program": "our DFT code", "values": {"magnetic order": "ferromagnetic"}, "volume_above_measured_percent": 6.3, "vCPU_hours": 34, "longest_run": "Our DFT code, PBE0 single point (12 atoms, 54 k-points, spin-polarised): 18 min on 16 vCPUs (Intel Xeon)"}, {"method": "r²SCANh, among a few collinear orders from r²SCAN's search", "program": "our DFT code", "qualified_as": {"magnetic order": "undecided"}, "values": {"magnetic order": "ferromagnetic"}, "volume_above_measured_percent": 3.0, "vCPU_hours": 12, "longest_run": "Our DFT code, r²SCANh relaxation (12 atoms, 54 k-points, spin-polarised, 4 steps): 9.6 min on 16 vCPUs (Intel Xeon)"}]}, "without_a_value": [{"methods": ["r²SCAN0 in our DFT code"], "why": "It gave no result. The electrons lost their state as the crystal relaxed in r²SCAN0."}, {"methods": ["SCAN in VASP"], "why": "Our set-up doesn't run it."}], "notes_on_the_results": {"notes_on_several_methods": [{"methods": ["B3LYP, among a few collinear orders from r²SCAN's search", "HSE06+D3, among a few collinear orders from r²SCAN's search", "HSE06, among a few collinear orders from r²SCAN's search", "PBE0, among a few collinear orders from r²SCAN's search"], "note": "Its relaxed structure has space group Pbca."}]}}